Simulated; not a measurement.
{"formula": "Ni3P", "space_group": "I-4", "property": "magnetic order and moments", "units": {}, "notes": ["The measured volume is a single paper's, mostly at room temperature, and other papers' can differ from it by 1 or 2%.", "The starting structure is a measured one from the Crystallography Open Database, with 16 atoms in the primitive cell.", "The ground states with a U are in PBE+U (U = 6.2 eV on Ni).", "Each ground state has the lowest of a few collinear magnetic orders, which needn't be the real crystal's.", "A method without structure_from relaxed the crystal itself. Its time sums all of its runs on this crystal, with any search of magnetic orders. A method with structure_from starts from that ground state, whose runs its time leaves out, and so does one with relaxed_again_from, which then relaxes the crystal by its own method. Runs on elements and free atoms, which many crystals share, are mostly left out too. Machines differ, so like runs' times can differ severalfold. K-points are counted before symmetry."], "measured": [{"quantity": "magnetic order", "value": "none", "conditions": "down to 2 K, by SQUID magnetometry", "source": "Zeppenfeld and Jeitschko, Journal of Physics and Chemistry of Solids, 1993"}], "calculated": {"the local density approximation": [{"method": "LDA, among collinear orders", "program": "our DFT code", "values": {"magnetic order": "none"}, "volume_above_measured_percent": -6.7, "vCPU_hours": 3.6, "longest_run": "Our DFT code, LDA single point (16 atoms, 192 k-points, spin-polarised, light settings): 3.9 min on 4 vCPUs (Intel Xeon)"}], "GGAs": [{"method": "AM05, among collinear orders", "program": "VASP 6.6.1", "values": {"magnetic order": "none"}, "volume_above_measured_percent": -4.3}, {"method": "BLYP, among collinear orders", "program": "our DFT code", "values": {"magnetic order": "none"}, "volume_above_measured_percent": 5.8, "vCPU_hours": 3.7, "longest_run": "Our DFT code, BLYP single point (16 atoms, 160 k-points, spin-polarised, light settings): 5.5 min on 4 vCPUs (Intel Xeon)"}, {"method": "PBE, among collinear orders", "program": "VASP 6.6.1", "values": {"magnetic order": "none"}, "volume_above_measured_percent": 0.2}, {"method": "PBE, among collinear orders", "program": "our DFT code", "values": {"magnetic order": "none"}, "volume_above_measured_percent": 0.1, "vCPU_hours": 3.2, "longest_run": "Our DFT code, PBE single point (16 atoms, 180 k-points, spin-polarised, light settings): 3.3 min on 4 vCPUs (Intel Xeon)"}, {"method": "PBEsol, among collinear orders", "program": "our DFT code", "values": {"magnetic order": "none"}, "volume_above_measured_percent": -4.0, "vCPU_hours": 4.0, "longest_run": "Our DFT code, PBEsol single point (16 atoms, 180 k-points, spin-polarised, light settings): 5.7 min on 4 vCPUs (Intel Xeon)"}, {"method": "PBEsol, among collinear orders", "program": "VASP 6.6.1", "values": {"magnetic order": "none"}, "volume_above_measured_percent": -3.8}, {"method": "revPBE, among collinear orders", "program": "our DFT code", "values": {"magnetic order": "none"}, "volume_above_measured_percent": 1.8, "vCPU_hours": 3.9, "longest_run": "Our DFT code, revPBE single point (16 atoms, 180 k-points, spin-polarised, light settings): 2.9 min on 4 vCPUs (Intel Xeon)"}, {"method": "RPBE, among collinear orders", "program": "our DFT code", "values": {"magnetic order": "none"}, "volume_above_measured_percent": 2.5, "vCPU_hours": 4.3, "longest_run": "Our DFT code, RPBE single point (32 atoms, 96 k-points, spin-polarised, light settings): 4.3 min on 16 vCPUs (Intel Xeon)"}], "GGAs with dispersion forces": [{"method": "BEEF-vdW, among collinear orders", "program": "VASP 6.6.1", "values": {"magnetic order": "none"}, "volume_above_measured_percent": 1.5}, {"method": "optB86b-vdW, among collinear orders", "program": "VASP 6.6.1", "values": {"magnetic order": "none"}, "volume_above_measured_percent": -1.6}, {"method": "optB88-vdW, among collinear orders", "program": "VASP 6.6.1", "values": {"magnetic order": "none"}, "volume_above_measured_percent": 0.6}, {"method": "PBE+D3, among collinear orders", "program": "our DFT code", "values": {"magnetic order": "none"}, "volume_above_measured_percent": -3.4, "vCPU_hours": 3.5, "longest_run": "Our DFT code, PBE+D3 single point (16 atoms, 180 k-points, spin-polarised, light settings): 6.0 min on 4 vCPUs (Intel Xeon)"}, {"method": "rev-vdW-DF2, among collinear orders", "program": "VASP 6.6.1", "values": {"magnetic order": "none"}, "volume_above_measured_percent": -1.2}, {"method": "revPBE+D3, among collinear orders", "program": "our DFT code", "values": {"magnetic order": "none"}, "volume_above_measured_percent": -5.2, "vCPU_hours": 4.3, "longest_run": "Our DFT code, revPBE+D3 single point (16 atoms, 180 k-points, spin-polarised, light settings): 5.2 min on 4 vCPUs (Intel Xeon)"}, {"method": "rVV10, among collinear orders", "program": "VASP 6.6.1", "values": {"magnetic order": "none"}, "volume_above_measured_percent": 1.9}, {"method": "vdW-DF-cx, among collinear orders", "program": "VASP 6.6.1", "values": {"magnetic order": "none"}, "volume_above_measured_percent": -2.9}, {"method": "vdW-DF2, among collinear orders", "program": "VASP 6.6.1", "values": {"magnetic order": "none"}, "volume_above_measured_percent": 9.0}, {"method": "vdW-DF3-opt2, among collinear orders", "program": "VASP 6.6.1", "values": {"magnetic order": "none"}, "volume_above_measured_percent": -1.5}], "meta-GGAs": [{"method": "LAK, among collinear orders", "program": "VASP 6.6.1", "values": {"magnetic order": "none"}, "volume_above_measured_percent": 0.6}, {"method": "MS2, among collinear orders", "program": "VASP 6.6.1", "values": {"magnetic order": "none"}, "volume_above_measured_percent": -4.0}, {"method": "OFR2, among collinear orders", "program": "VASP 6.6.1", "values": {"magnetic order": "none"}, "volume_above_measured_percent": -3.3}, {"method": "revTPSS, among collinear orders", "program": "VASP 6.6.1", "values": {"magnetic order": "none"}, "volume_above_measured_percent": -4.6}, {"method": "r²SCAN+D3, among collinear orders", "program": "our DFT code", "values": {"magnetic order": "none"}, "volume_above_measured_percent": -4.7, "vCPU_hours": 7.0, "longest_run": "Our DFT code, r²SCAN+D3 single point (16 atoms, 180 k-points, spin-polarised, light settings): 7.4 min on 4 vCPUs (Intel Xeon)"}, {"method": "r²SCAN+D4, among collinear orders", "program": "our DFT code", "values": {"magnetic order": "none"}, "volume_above_measured_percent": -4.0, "vCPU_hours": 5.8, "longest_run": "Our DFT code, r²SCAN+D4 single point (16 atoms, 180 k-points, spin-polarised, light settings): 9.9 min on 4 vCPUs (Intel Xeon)"}, {"method": "r²SCAN+rVV10, among collinear orders", "program": "our DFT code", "values": {"magnetic order": "none"}, "volume_above_measured_percent": -4.0, "vCPU_hours": 7.4, "longest_run": "Our DFT code, r²SCAN+rVV10 single point (32 atoms, 96 k-points, spin-polarised, light settings): 6.9 min on 16 vCPUs (Intel Xeon)"}, {"method": "r²SCAN, among collinear orders", "program": "our DFT code", "values": {"magnetic order": "none"}, "volume_above_measured_percent": -3.1, "vCPU_hours": 2.9, "H100_GPU_hours": 0.022, "longest_run": "Our DFT code, r²SCAN single point (16 atoms, 180 k-points, spin-polarised, light settings): 4.5 min on 4 vCPUs (Intel Xeon)"}, {"method": "r²SCAN, among collinear orders", "program": "VASP 6.6.1", "values": {"magnetic order": "none"}, "volume_above_measured_percent": -3.2}, {"method": "r²SCAN, among collinear orders", "program": "ABINIT 10.8.3", "values": {"magnetic order": "none"}, "volume_above_measured_percent": -2.5}, {"method": "r²SCAN-L, among collinear orders", "program": "VASP 6.6.1", "values": {"magnetic order": "none"}, "volume_above_measured_percent": -0.6}], "functionals with a Hubbard U": [{"method": "PBE+U, among collinear orders", "program": "our DFT code", "qualified_as": {"magnetic order": "undecided"}, "values": {"magnetic order": "antiferromagnetic"}, "volume_above_measured_percent": 5.0, "vCPU_hours": 73, "longest_run": "Our DFT code, PBE+U single point (32 atoms, 96 k-points, spin-polarised, light settings): 36 min on 32 vCPUs (AMD EPYC)"}], "hybrid functionals": [{"method": "B3LYP, among a few collinear orders from r²SCAN's search", "program": "our DFT code", "values": {"magnetic order": "none"}, "volume_above_measured_percent": 0.9, "vCPU_hours": 10, "H100_GPU_hours": 0.0015, "longest_run": "Our DFT code, B3LYP relaxation (16 atoms, 81 k-points, 5 steps): 9.0 min on 16 vCPUs (Intel Xeon)"}, {"method": "HSE06+D3, among a few collinear orders from r²SCAN's search", "program": "our DFT code", "qualified_as": {"magnetic order": "its energy against the other sort of order wasn't established"}, "values": {"magnetic order": "ferromagnetic"}, "volume_above_measured_percent": -5.8, "vCPU_hours": 40, "longest_run": "Our DFT code, HSE06+D3 relaxation (16 atoms, 81 k-points, spin-polarised, 6 steps): 24 min on 32 vCPUs (Intel Xeon)"}, {"method": "HSE06, among a few collinear orders from r²SCAN's search", "program": "our DFT code", "qualified_as": {"magnetic order": "its energy against the other sort of order wasn't established"}, "values": {"magnetic order": "ferromagnetic"}, "volume_above_measured_percent": -1.6, "vCPU_hours": 37, "H100_GPU_hours": 0.022, "longest_run": "Our DFT code, HSE06 single point (16 atoms, 81 k-points, spin-polarised): 23 min on 32 vCPUs (Intel Xeon)"}, {"method": "HSEsol, among a few collinear orders from r²SCAN's search", "program": "our DFT code", "qualified_as": {"magnetic order": "its energy against the other sort of order wasn't established"}, "values": {"magnetic order": "ferromagnetic"}, "volume_above_measured_percent": -4.6, "vCPU_hours": 69, "H100_GPU_hours": 0.0015, "longest_run": "Our DFT code, HSEsol relaxation (16 atoms, 81 k-points, spin-polarised, 6 steps): 58 min on 32 vCPUs (Intel Xeon)"}, {"method": "PBE0, among a few collinear orders from r²SCAN's search", "program": "our DFT code", "values": {"magnetic order": "none"}, "volume_above_measured_percent": -4.1, "vCPU_hours": 13, "H100_GPU_hours": 0.0015, "longest_run": "Our DFT code, PBE0 relaxation (16 atoms, 81 k-points, 6 steps): 16 min on 16 vCPUs (Intel Xeon)"}, {"method": "r²SCAN0, among a few collinear orders from r²SCAN's search", "program": "our DFT code", "qualified_as": {"magnetic order": "its energy against the other sort of order wasn't established"}, "values": {"magnetic order": "ferromagnetic"}, "volume_above_measured_percent": -3.2, "vCPU_hours": 78, "H100_GPU_hours": 0.0015, "longest_run": "Our DFT code, r²SCAN0 relaxation (16 atoms, 81 k-points, spin-polarised, 6 steps): 86 min on 32 vCPUs (Intel Xeon)"}, {"method": "r²SCANh, among a few collinear orders from r²SCAN's search", "program": "our DFT code", "values": {"magnetic order": "none"}, "volume_above_measured_percent": -4.4, "vCPU_hours": 13, "H100_GPU_hours": 0.0015, "longest_run": "Our DFT code, r²SCANh single point (16 atoms, 81 k-points, spin-polarised): 9.4 min on 32 vCPUs (AMD EPYC)"}]}, "without_a_value": [{"methods": ["SCAN in VASP"], "why": "Our set-up doesn't run it."}]}